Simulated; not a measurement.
{"formula": "Mn3Si", "space_group": "Fm-3m", "property": "magnetic order and moments", "units": {"spin moment of Mn": "μB"}, "notes": ["A real order can be non-collinear, or repeat over a longer distance than any of the few arrangements that are calculated.", "An ordered moment that is measured by neutrons includes the orbital part, and in an antiferromagnet is lowered by zero-point fluctuations of the spins, while a calculated one is the spin within a sphere.", "An atom's calculated moment is the spin within a sphere whose radius is about 0.4 of its shortest bond. That isn't what is measured: in an ionic crystal it leaves out part of the ion's spin, a tenth in one test. So no difference from a measured moment is worked out.", "A calculated order is given here only by its sort, so an antiferromagnetic one may have another pattern than the measured one.", "The measured volume is a single paper's, mostly at room temperature, and other papers' can differ from it by 1 or 2%.", "A ground state's magnetic order is among collinear orders.", "A ground state's spin moment of Mn is of the spin within an atomic sphere.", "A hybrid's magnetic order is among a few collinear orders from r²SCAN's search.", "The starting structure is a measured one from the Crystallography Open Database, with 4 atoms in the primitive cell.", "Each ground state has the lowest of a few collinear magnetic orders, which needn't be the real crystal's.", "A method without structure_from relaxed the crystal itself. Its time sums all of its runs on this crystal, with any search of magnetic orders. A method with structure_from starts from that ground state, whose runs its time leaves out, and so does one with relaxed_again_from, which then relaxes the crystal by its own method. Runs on elements and free atoms, which many crystals share, are mostly left out too. Machines differ, so like runs' times can differ severalfold. K-points are counted before symmetry."], "measured": [{"quantity": "magnetic order", "value": "antiferromagnetic", "conditions": "incommensurate, with k = (0.425, 0.425, 0.425), at low temperature", "source": "quoted by Pfleiderer et al., arXiv:cond-mat/0111048, 2001"}, {"quantity": "ordered moment of Mn", "value": 1.72, "conditions": "the larger of two Mn sites' moments, at a low temperature, by neutron diffraction, on a single crystal", "source": "Tomiyoshi and Watanabe, Journal of the Physical Society of Japan, 1975"}], "calculated": {"the local density approximation": [{"method": "LDA", "program": "our DFT code", "values": {"magnetic order": "antiferromagnetic", "spin moment of Mn": 1.68}, "volume_above_measured_percent": -11.6, "vCPU_hours": 0.34, "longest_run": "Our DFT code, LDA single point (8 atoms, 432 k-points, spin-polarised, light settings): 23 s on 4 vCPUs (Intel Xeon)"}], "GGAs": [{"method": "AM05", "program": "VASP 6.6.1", "values": {"magnetic order": "antiferromagnetic", "spin moment of Mn": 1.9}, "volume_above_measured_percent": -9.2}, {"method": "BLYP", "program": "our DFT code", "values": {"magnetic order": "ferrimagnetic", "spin moment of Mn": 2.51}, "volume_above_measured_percent": -0.2, "vCPU_hours": 0.6, "longest_run": "Our DFT code, BLYP single point (8 atoms, 432 k-points, spin-polarised, light settings): 55 s on 4 vCPUs (AMD EPYC)"}, {"method": "PBE", "program": "VASP 6.6.1", "qualified_as": {"magnetic order": "undecided"}, "values": {"magnetic order": "ferrimagnetic", "spin moment of Mn": 2.43}, "volume_above_measured_percent": -4.0}, {"method": "PBE", "program": "our DFT code", "qualified_as": {"magnetic order": "undecided"}, "caution": "Some of these results are doubtful; see the notes after them.", "values": {"magnetic order": "ferrimagnetic", "spin moment of Mn": 2.43}, "volume_above_measured_percent": -4.1, "vCPU_hours": 0.62, "longest_run": "Our DFT code, PBE single point (8 atoms, 432 k-points, spin-polarised, light settings): 40 s on 4 vCPUs (AMD EPYC)", "notes_on_the_results": {"notes": ["By our own fit to the orders' energies, the couplings compete. So a non-collinear order, which this search leaves out, may be lower."]}}, {"method": "PBEsol", "program": "our DFT code", "values": {"magnetic order": "antiferromagnetic", "spin moment of Mn": 1.94}, "volume_above_measured_percent": -8.8, "vCPU_hours": 0.36, "longest_run": "Our DFT code, PBEsol single point (4 atoms, 864 k-points, spin-polarised, light settings): 49 s on 4 vCPUs (Intel Xeon)"}, {"method": "PBEsol", "program": "VASP 6.6.1", "values": {"magnetic order": "antiferromagnetic", "spin moment of Mn": 1.94}, "volume_above_measured_percent": -8.7}, {"method": "revPBE", "program": "our DFT code", "values": {"magnetic order": "ferrimagnetic", "spin moment of Mn": 2.56}, "volume_above_measured_percent": -2.3, "vCPU_hours": 0.86, "longest_run": "Our DFT code, revPBE single point (16 atoms, 1,728 k-points, spin-polarised): 41 s on 16 vCPUs (AMD EPYC)"}, {"method": "RPBE", "program": "our DFT code", "values": {"magnetic order": "ferrimagnetic", "spin moment of Mn": 2.6}, "volume_above_measured_percent": -1.6, "vCPU_hours": 0.63, "longest_run": "Our DFT code, RPBE single point (4 atoms, 9×9×9 k-mesh, spin-polarised, light settings): 61 s on 4 vCPUs (Intel Xeon)"}], "GGAs with dispersion forces": [{"method": "BEEF-vdW", "program": "VASP 6.6.1", "values": {"magnetic order": "ferrimagnetic", "spin moment of Mn": 2.62}, "volume_above_measured_percent": -3.1}, {"method": "optB86b-vdW", "program": "VASP 6.6.1", "values": {"magnetic order": "antiferromagnetic", "spin moment of Mn": 2.06}, "volume_above_measured_percent": -6.9}, {"method": "optB88-vdW", "program": "VASP 6.6.1", "qualified_as": {"magnetic order": "undecided"}, "caution": "Some of these results are doubtful; see the notes after them.", "values": {"magnetic order": "antiferromagnetic", "spin moment of Mn": 2.16}, "volume_above_measured_percent": -5.2, "notes_on_the_results": {"notes": ["By our own fit to the orders' energies, the couplings compete. So a non-collinear order, which this search leaves out, may be lower."]}}, {"method": "PBE+D3", "program": "our DFT code", "values": {"magnetic order": "antiferromagnetic", "spin moment of Mn": 2.02}, "volume_above_measured_percent": -7.9, "vCPU_hours": 0.32, "longest_run": "Our DFT code, PBE+D3 single point (4 atoms, 9×9×9 k-mesh, spin-polarised, light settings): 49 s on 4 vCPUs (Intel Xeon)"}, {"method": "rev-vdW-DF2", "program": "VASP 6.6.1", "values": {"magnetic order": "antiferromagnetic", "spin moment of Mn": 2.04}, "volume_above_measured_percent": -6.8}, {"method": "revPBE+D3", "program": "our DFT code", "values": {"magnetic order": "antiferromagnetic", "spin moment of Mn": 2.03}, "volume_above_measured_percent": -8.7, "vCPU_hours": 0.28, "longest_run": "Our DFT code, revPBE+D3 single point (4 atoms, 864 k-points, spin-polarised, light settings): 19 s on 4 vCPUs (AMD EPYC)"}, {"method": "rVV10", "program": "VASP 6.6.1", "values": {"magnetic order": "antiferromagnetic", "spin moment of Mn": 1.99}, "volume_above_measured_percent": -4.5}, {"method": "vdW-DF-cx", "program": "VASP 6.6.1", "values": {"magnetic order": "antiferromagnetic", "spin moment of Mn": 2.02}, "volume_above_measured_percent": -8.0}, {"method": "vdW-DF3-opt2", "program": "VASP 6.6.1", "values": {"magnetic order": "antiferromagnetic", "spin moment of Mn": 2.02}, "volume_above_measured_percent": -7.2}], "meta-GGAs": [{"method": "LAK", "program": "VASP 6.6.1", "values": {"magnetic order": "antiferromagnetic", "spin moment of Mn": 3.57}, "volume_above_measured_percent": 18.7, "notes_on_the_results": {"notes": ["Its relaxed structure has space group I4mm."]}}, {"method": "MS2", "program": "VASP 6.6.1", "notes": ["In our tests on magnetic metals, MS2's runs in VASP on one structure settled in states up to 0.17 eV per atom apart."], "values": {"magnetic order": "ferromagnetic", "spin moment of Mn": 1.02}, "volume_above_measured_percent": -7.4}, {"method": "OFR2", "program": "VASP 6.6.1", "qualified_as": {"magnetic order": "undecided"}, "values": {"magnetic order": "ferrimagnetic", "spin moment of Mn": 2.45}, "volume_above_measured_percent": -6.8}, {"method": "revTPSS", "program": "VASP 6.6.1", "qualified_as": {"magnetic order": "undecided"}, "values": {"magnetic order": "ferrimagnetic", "spin moment of Mn": 2.43}, "volume_above_measured_percent": -6.8}, {"method": "r²SCAN", "program": "our DFT code", "values": {"magnetic order": "ferrimagnetic", "spin moment of Mn": 3.08}, "volume_above_measured_percent": -4.0, "vCPU_hours": 0.77, "longest_run": "Our DFT code, r²SCAN single point (8 atoms, 512 k-points, spin-polarised, light settings): 97 s on 4 vCPUs (AMD EPYC)"}, {"method": "r²SCAN", "program": "VASP 6.6.1", "values": {"magnetic order": "ferrimagnetic", "spin moment of Mn": 3.09}, "volume_above_measured_percent": -3.9}, {"method": "r²SCAN", "program": "ABINIT 10.8.3", "qualified_as": {"magnetic order": "its energy against the other sort of order wasn't established"}, "values": {"magnetic order": "ferrimagnetic", "spin moment of Mn": 3.1}, "volume_above_measured_percent": -3.6, "notes_on_the_results": {"notes": ["Parallel spins lie much closer to this order in the list than the final runs imply. So the final difference may be too large for a coupling of the spins, and isn't counted as one."]}}, {"method": "r²SCAN+D3", "program": "our DFT code", "values": {"magnetic order": "ferrimagnetic", "spin moment of Mn": 3.02}, "volume_above_measured_percent": -5.3, "vCPU_hours": 0.48, "longest_run": "Our DFT code, r²SCAN+D3 single point (8 atoms, 512 k-points, spin-polarised, light settings): 1.8 min on 4 vCPUs (AMD EPYC)"}, {"method": "r²SCAN+D4", "program": "our DFT code", "values": {"magnetic order": "ferrimagnetic", "spin moment of Mn": 3.04}, "volume_above_measured_percent": -4.9, "vCPU_hours": 0.59, "longest_run": "Our DFT code, r²SCAN+D4 single point (8 atoms, 512 k-points, spin-polarised, light settings): 2.6 min on 4 vCPUs (AMD EPYC)"}, {"method": "r²SCAN+rVV10", "program": "our DFT code", "values": {"magnetic order": "ferrimagnetic", "spin moment of Mn": 3.04}, "volume_above_measured_percent": -4.8, "vCPU_hours": 0.49, "longest_run": "Our DFT code, r²SCAN+rVV10 single point (8 atoms, 512 k-points, spin-polarised, light settings): 68 s on 4 vCPUs (AMD EPYC)"}, {"method": "SCAN", "program": "VASP 6.6.1", "values": {"magnetic order": "ferrimagnetic", "spin moment of Mn": 2.97}, "volume_above_measured_percent": -5.1}], "hybrid functionals": [{"method": "B3LYP", "program": "our DFT code", "qualified_as": {"magnetic order": "its energy against the other sort of order wasn't established"}, "values": {"magnetic order": "ferrimagnetic", "spin moment of Mn": 3.99}, "volume_above_measured_percent": 25.7, "vCPU_hours": 4.2, "longest_run": "Our DFT code, B3LYP relaxation (4 atoms, 8×8×8 k-mesh, spin-polarised, 6 steps): 3.8 min on 16 vCPUs (AMD EPYC)"}, {"method": "HSE06", "program": "our DFT code", "qualified_as": {"magnetic order": "its energy against the other sort of order wasn't established"}, "values": {"magnetic order": "ferrimagnetic", "spin moment of Mn": 4.14}, "volume_above_measured_percent": 26.4, "vCPU_hours": 2.8, "longest_run": "Our DFT code, HSE06 relaxation (4 atoms, 8×8×8 k-mesh, spin-polarised, 8 steps): 3.6 min on 16 vCPUs (AMD EPYC)"}, {"method": "HSE06+D3", "program": "our DFT code", "qualified_as": {"magnetic order": "its energy against the other sort of order wasn't established"}, "values": {"magnetic order": "ferrimagnetic", "spin moment of Mn": 4.09}, "volume_above_measured_percent": 19.8, "vCPU_hours": 2.6, "longest_run": "Our DFT code, HSE06+D3 relaxation (4 atoms, 8×8×8 k-mesh, spin-polarised, 7 steps): 5.0 min on 16 vCPUs (AMD EPYC)"}, {"method": "HSEsol", "program": "our DFT code", "qualified_as": {"magnetic order": "its energy against the other sort of order wasn't established"}, "values": {"magnetic order": "ferrimagnetic", "spin moment of Mn": 4.08}, "volume_above_measured_percent": 20.5, "vCPU_hours": 2.1, "longest_run": "Our DFT code, HSEsol relaxation (4 atoms, 8×8×8 k-mesh, spin-polarised, 6 steps): 2.3 min on 16 vCPUs (AMD EPYC)"}, {"method": "PBE0", "program": "our DFT code", "qualified_as": {"magnetic order": "its energy against the other sort of order wasn't established"}, "values": {"magnetic order": "ferrimagnetic", "spin moment of Mn": 4.13}, "volume_above_measured_percent": 26.4, "vCPU_hours": 4.1, "longest_run": "Our DFT code, PBE0 relaxation (4 atoms, 8×8×8 k-mesh, spin-polarised, 8 steps): 5.0 min on 16 vCPUs (AMD EPYC)"}, {"method": "r²SCAN0", "program": "our DFT code", "notes": ["In a magnetic alloy or element, r²SCAN0 has several states of the d orbitals, and one of lower symmetry may lie below this one. In our tests in HSE06 one did in four of eight such metals, by 0.04 to 0.21 eV per atom. Opposed spins can themselves lower the symmetry and reach such a state, so the difference between the two orders may be off by as much."], "values": {"magnetic order": "ferrimagnetic", "spin moment of Mn": 4.3}, "volume_above_measured_percent": 29.8, "vCPU_hours": 6.4, "longest_run": "Our DFT code, r²SCAN0 relaxation (4 atoms, 8×8×8 k-mesh, spin-polarised, 11 steps): 5.8 min on 16 vCPUs (AMD EPYC)"}, {"method": "r²SCANh", "program": "our DFT code", "notes": ["In a magnetic alloy or element, r²SCANh has several states of the d orbitals, and one of lower symmetry may lie below this one. In our tests in HSE06 one did in four of eight such metals, by 0.04 to 0.21 eV per atom. Opposed spins can themselves lower the symmetry and reach such a state, so the difference between the two orders may be off by as much."], "values": {"magnetic order": "ferrimagnetic", "spin moment of Mn": 4.0}, "volume_above_measured_percent": 19.1, "vCPU_hours": 3.4, "longest_run": "Our DFT code, r²SCANh relaxation (4 atoms, 8×8×8 k-mesh, spin-polarised, 9 steps): 3.3 min on 16 vCPUs (AMD EPYC)"}]}, "without_a_value": [{"methods": ["vdW-DF2 in VASP"], "why": "It gave no result. The structure did not settle into a minimum."}, {"methods": ["PBE+U in our DFT code"], "why": "Our set-up doesn't run it: PBE+U's Hubbard U and elements' energies were fitted to oxides, and don't hold in an alloy."}, {"methods": ["r²SCAN-L in VASP"], "why": "Our set-up doesn't run it."}]}